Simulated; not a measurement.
{"formula": "CaO", "space_group": "Fm-3m", "property": "cell", "units": {"volume": "Å³ per atom", "a": "Å"}, "notes": ["The measured volume is a single paper's, mostly at room temperature, and other papers' can differ from it by 1 or 2%.", "A calculated cell leaves out zero-point and thermal expansion, unless its method names them.", "The starting structure is a measured one from the Crystallography Open Database, with 2 atoms in the primitive cell.", "A method without structure_from relaxed the crystal itself. Its time sums all of its runs on this crystal, with any search of magnetic orders. A method with structure_from starts from that ground state, whose runs its time leaves out, and so does one with relaxed_again_from, which then relaxes the crystal by its own method. Runs on elements and free atoms, which many crystals share, are mostly left out too. Machines differ, so like runs' times can differ severalfold. K-points are counted before symmetry."], "measured": [{"quantity": "volume", "value": 13.92, "conditions": "at 300 K", "source": "Fiquet et al., Physics and Chemistry of Minerals, 1999; COD 9006712"}, {"quantity": "a", "value": 4.811, "conditions": "at 300 K", "source": "Fiquet et al., Physics and Chemistry of Minerals, 1999; COD 9006712"}], "calculated": {"learned potentials": [{"method": "MACE-MPA-0 (a learned potential that was trained on PBE), at its own relaxed structure and not DFT's", "program": "UPET 0.3.1; MACE 0.3.16; ASE 3.30", "calculation": "a look by learned potentials", "values": {"volume": 14.1}, "minus_measured": {"volume": 0.18}, "vCPU_hours": 0.22, "longest_run": "The learned potentials MACE-MPA-0, PET-MAD, PET-OMat and PET-OMATPES, relaxation in each (28 atoms): 57 s on 4 vCPUs (AMD EPYC)", "time_is_shared_with": ["PET-MAD", "PET-OMATPES", "PET-OMat"]}, {"method": "PET-MAD (a learned potential that was trained on r²SCAN), at its own relaxed structure and not DFT's", "program": "UPET 0.3.1; MACE 0.3.16; ASE 3.30", "calculation": "a look by learned potentials", "values": {"volume": 13.81}, "minus_measured": {"volume": -0.11}, "vCPU_hours": 0.22, "longest_run": "The learned potentials MACE-MPA-0, PET-MAD, PET-OMat and PET-OMATPES, relaxation in each (28 atoms): 57 s on 4 vCPUs (AMD EPYC)", "time_is_shared_with": ["PET-OMATPES", "PET-OMat", "MACE-MPA-0"]}, {"method": "PET-OMat (a learned potential that was trained on PBE), at its own relaxed structure and not DFT's", "program": "UPET 0.3.1; MACE 0.3.16; ASE 3.30", "calculation": "a look by learned potentials", "values": {"volume": 14.17}, "minus_measured": {"volume": 0.25}, "vCPU_hours": 0.22, "longest_run": "The learned potentials MACE-MPA-0, PET-MAD, PET-OMat and PET-OMATPES, relaxation in each (28 atoms): 57 s on 4 vCPUs (AMD EPYC)", "time_is_shared_with": ["PET-MAD", "PET-OMATPES", "MACE-MPA-0"]}, {"method": "PET-OMATPES (a learned potential that was trained on r²SCAN), at its own relaxed structure and not DFT's", "program": "UPET 0.3.1; MACE 0.3.16; ASE 3.30", "calculation": "a look by learned potentials", "values": {"volume": 13.88}, "minus_measured": {"volume": -0.04}, "vCPU_hours": 0.22, "longest_run": "The learned potentials MACE-MPA-0, PET-MAD, PET-OMat and PET-OMATPES, relaxation in each (28 atoms): 57 s on 4 vCPUs (AMD EPYC)", "time_is_shared_with": ["PET-MAD", "PET-OMat", "MACE-MPA-0"]}], "the local density approximation": [{"method": "LDA", "program": "our DFT code", "values": {"volume": 13.04, "a": 4.708}, "minus_measured": {"volume": -0.88, "a": -0.103}, "volume_above_measured_percent": -6.3, "vCPU_hours": 0.0078, "longest_run": "Our DFT code, LDA single point with band energies (2 atoms, 7×7×7 k-mesh, bands at 6 k-points): 3 s on 4 vCPUs (Intel Xeon)"}], "GGAs": [{"method": "AM05", "program": "VASP 6.6.1", "values": {"volume": 13.63, "a": 4.778}, "minus_measured": {"volume": -0.29, "a": -0.033}, "volume_above_measured_percent": -2.1}, {"method": "BLYP", "program": "our DFT code", "values": {"volume": 14.44, "a": 4.87}, "minus_measured": {"volume": 0.52, "a": 0.059}, "volume_above_measured_percent": 3.7, "vCPU_hours": 0.0078, "longest_run": "Our DFT code, BLYP single point (2 atoms, 7×7×7 k-mesh, spin-polarised): 3 s on 4 vCPUs (Intel Xeon)"}, {"method": "PBE", "program": "VASP 6.6.1", "values": {"volume": 14.05, "a": 4.826}, "minus_measured": {"volume": 0.13, "a": 0.015}, "volume_above_measured_percent": 1.0}, {"method": "PBE", "program": "our DFT code", "values": {"volume": 14.09, "a": 4.831}, "minus_measured": {"volume": 0.17, "a": 0.02}, "volume_above_measured_percent": 1.3, "vCPU_hours": 0.0056, "longest_run": "Our DFT code, PBE single point (2 atoms, 7×7×7 k-mesh, spin-polarised): 1 s on 4 vCPUs (Intel Xeon)"}, {"method": "PBEsol", "program": "our DFT code", "values": {"volume": 13.54, "a": 4.767}, "minus_measured": {"volume": -0.38, "a": -0.044}, "volume_above_measured_percent": -2.7, "vCPU_hours": 0.0089, "longest_run": "Our DFT code, PBEsol single point with band energies (2 atoms, 7×7×7 k-mesh, bands at 73 k-points): 3 s on 4 vCPUs (Intel Xeon)"}, {"method": "PBEsol", "program": "VASP 6.6.1", "values": {"volume": 13.55, "a": 4.768}, "minus_measured": {"volume": -0.37, "a": -0.043}, "volume_above_measured_percent": -2.6}, {"method": "revPBE", "program": "our DFT code", "values": {"volume": 14.48, "a": 4.874}, "minus_measured": {"volume": 0.56, "a": 0.063}, "volume_above_measured_percent": 4.0, "vCPU_hours": 0.0089, "longest_run": "Our DFT code, revPBE single point with band energies (2 atoms, 7×7×7 k-mesh, bands at 73 k-points): 3 s on 4 vCPUs (Intel Xeon)"}, {"method": "RPBE", "program": "our DFT code", "values": {"volume": 14.61, "a": 4.889}, "minus_measured": {"volume": 0.69, "a": 0.078}, "volume_above_measured_percent": 5.0, "vCPU_hours": 0.013, "longest_run": "Our DFT code, RPBE relaxation (2 atoms, 7×7×7 k-mesh, 5 steps): 4 s on 4 vCPUs (Intel Xeon)"}, {"method": "PBEsol, at 300 K with vibrations, on the crystal relaxed again in that", "program": "Our DFT code; the learned potential PET-OMAD; the learned potential PET-MAD; the learned potential PET-OMat", "relaxed_again_from": "r²SCAN", "calculation": "quasi-harmonic phonons", "notes": ["Learned potentials only chose its wavevectors and screened its stability."], "values": {"volume": 13.75}, "details": {"volume": "and 13.54 without them"}, "minus_measured": {"volume": -0.17}, "vCPU_hours": 0.22, "longest_run": "Our DFT code, PBEsol single point (8 atoms, 100 k-points): 13 s on 4 vCPUs (Intel Xeon)"}], "GGAs with dispersion forces": [{"method": "BEEF-vdW", "program": "VASP 6.6.1", "values": {"volume": 14.29, "a": 4.853}, "minus_measured": {"volume": 0.37, "a": 0.042}, "volume_above_measured_percent": 2.6}, {"method": "optB86b-vdW", "program": "VASP 6.6.1", "values": {"volume": 13.7, "a": 4.786}, "minus_measured": {"volume": -0.22, "a": -0.025}, "volume_above_measured_percent": -1.5}, {"method": "optB88-vdW", "program": "VASP 6.6.1", "values": {"volume": 13.78, "a": 4.795}, "minus_measured": {"volume": -0.14, "a": -0.016}, "volume_above_measured_percent": -1.0}, {"method": "PBE+D3", "program": "our DFT code", "values": {"volume": 13.68, "a": 4.783}, "minus_measured": {"volume": -0.24, "a": -0.028}, "volume_above_measured_percent": -1.7, "vCPU_hours": 0.0067, "longest_run": "Our DFT code, PBE+D3 single point (2 atoms, 7×7×7 k-mesh, spin-polarised): 1 s on 4 vCPUs (Intel Xeon)"}, {"method": "rev-vdW-DF2", "program": "VASP 6.6.1", "values": {"volume": 13.76, "a": 4.792}, "minus_measured": {"volume": -0.16, "a": -0.019}, "volume_above_measured_percent": -1.2}, {"method": "revPBE+D3", "program": "our DFT code", "values": {"volume": 13.67, "a": 4.782}, "minus_measured": {"volume": -0.25, "a": -0.029}, "volume_above_measured_percent": -1.8, "vCPU_hours": 0.011, "longest_run": "Our DFT code, revPBE+D3 single point with band energies (2 atoms, 7×7×7 k-mesh, bands at 73 k-points): 3 s on 4 vCPUs (Intel Xeon)"}, {"method": "rVV10", "program": "VASP 6.6.1", "values": {"volume": 14.02, "a": 4.822}, "minus_measured": {"volume": 0.1, "a": 0.011}, "volume_above_measured_percent": 0.7}, {"method": "vdW-DF-cx", "program": "VASP 6.6.1", "values": {"volume": 13.6, "a": 4.774}, "minus_measured": {"volume": -0.32, "a": -0.037}, "volume_above_measured_percent": -2.3}, {"method": "vdW-DF2", "program": "VASP 6.6.1", "values": {"volume": 14.5, "a": 4.877}, "minus_measured": {"volume": 0.58, "a": 0.066}, "volume_above_measured_percent": 4.2}, {"method": "vdW-DF3-opt2", "program": "VASP 6.6.1", "values": {"volume": 13.66, "a": 4.781}, "minus_measured": {"volume": -0.26, "a": -0.03}, "volume_above_measured_percent": -1.9}], "meta-GGAs": [{"method": "LAK", "program": "VASP 6.6.1", "values": {"volume": 13.99, "a": 4.819}, "minus_measured": {"volume": 0.07, "a": 0.008}, "volume_above_measured_percent": 0.5}, {"method": "MS2", "program": "VASP 6.6.1", "values": {"volume": 13.79, "a": 4.796}, "minus_measured": {"volume": -0.13, "a": -0.015}, "volume_above_measured_percent": -0.9}, {"method": "revTPSS", "program": "VASP 6.6.1", "values": {"volume": 13.87, "a": 4.806}, "minus_measured": {"volume": -0.05, "a": -0.005}, "volume_above_measured_percent": -0.3}, {"method": "r²SCAN", "program": "our DFT code", "values": {"volume": 13.78, "a": 4.795}, "minus_measured": {"volume": -0.14, "a": -0.016}, "volume_above_measured_percent": -1.0, "vCPU_hours": 0.012, "longest_run": "Our DFT code, r²SCAN relaxation (2 atoms, 7×7×7 k-mesh, 4 steps): 6 s on 4 vCPUs (Intel Xeon)"}, {"method": "r²SCAN", "program": "VASP 6.6.1", "values": {"volume": 13.75, "a": 4.792}, "minus_measured": {"volume": -0.17, "a": -0.019}, "volume_above_measured_percent": -1.2}, {"method": "r²SCAN", "program": "ABINIT 10.8.3", "values": {"volume": 13.78, "a": 4.794}, "minus_measured": {"volume": -0.14, "a": -0.017}, "volume_above_measured_percent": -1.0}, {"method": "r²SCAN+D3", "program": "our DFT code", "values": {"volume": 13.6, "a": 4.774}, "minus_measured": {"volume": -0.32, "a": -0.037}, "volume_above_measured_percent": -2.3, "vCPU_hours": 0.016, "longest_run": "Our DFT code, r²SCAN+D3 single point (2 atoms, 7×7×7 k-mesh, spin-polarised): 4 s on 4 vCPUs (Intel Xeon)"}, {"method": "r²SCAN+D4", "program": "our DFT code", "values": {"volume": 13.69, "a": 4.784}, "minus_measured": {"volume": -0.23, "a": -0.027}, "volume_above_measured_percent": -1.7, "vCPU_hours": 0.016, "longest_run": "Our DFT code, r²SCAN+D4 relaxation (2 atoms, 7×7×7 k-mesh, 4 steps): 6 s on 4 vCPUs (Intel Xeon)"}, {"method": "r²SCAN+rVV10", "program": "our DFT code", "values": {"volume": 13.65, "a": 4.78}, "minus_measured": {"volume": -0.27, "a": -0.031}, "volume_above_measured_percent": -1.9, "vCPU_hours": 0.026, "longest_run": "Our DFT code, r²SCAN+rVV10 relaxation (2 atoms, 7×7×7 k-mesh, 4 steps): 11 s on 4 vCPUs (Intel Xeon)"}, {"method": "SCAN", "program": "VASP 6.6.1", "values": {"volume": 13.67, "a": 4.782}, "minus_measured": {"volume": -0.25, "a": -0.029}, "volume_above_measured_percent": -1.8}, {"method": "r²SCAN, at 300 K with vibrations", "program": "Our DFT code; the learned potential PET-OMAD; the learned potential PET-MAD; the learned potential PET-OMat", "structure_from": "r²SCAN", "calculation": "quasi-harmonic phonons", "notes": ["Learned potentials only chose its wavevectors and screened its stability."], "values": {"volume": 13.98}, "details": {"volume": "and 13.78 without them"}, "minus_measured": {"volume": 0.06}, "vCPU_hours": 0.27, "longest_run": "Our DFT code, r²SCAN single point (8 atoms, 84 k-points): 29 s on 4 vCPUs (Intel Xeon)"}], "hybrid functionals": [{"method": "B3LYP", "program": "our DFT code", "values": {"volume": 14.1, "a": 4.832}, "minus_measured": {"volume": 0.18, "a": 0.021}, "volume_above_measured_percent": 1.3, "vCPU_hours": 0.048, "longest_run": "Our DFT code, r²SCAN relaxation (2 atoms, 7×7×7 k-mesh, 4 steps): 6 s on 4 vCPUs (Intel Xeon)"}, {"method": "HSE06", "program": "our DFT code", "values": {"volume": 13.81, "a": 4.799}, "minus_measured": {"volume": -0.11, "a": -0.012}, "volume_above_measured_percent": -0.8, "vCPU_hours": 0.032, "longest_run": "Our DFT code, r²SCAN relaxation (2 atoms, 7×7×7 k-mesh, 4 steps): 6 s on 4 vCPUs (Intel Xeon)"}, {"method": "HSE06", "program": "VASP 6.6.1", "values": {"volume": 13.78, "a": 4.795}, "minus_measured": {"volume": -0.14, "a": -0.016}, "volume_above_measured_percent": -1.0}, {"method": "HSE06+D3", "program": "our DFT code", "values": {"volume": 13.29, "a": 4.738}, "minus_measured": {"volume": -0.63, "a": -0.073}, "volume_above_measured_percent": -4.5, "vCPU_hours": 0.056, "longest_run": "Our DFT code, r²SCAN+rVV10 relaxation (2 atoms, 7×7×7 k-mesh, 4 steps): 11 s on 4 vCPUs (Intel Xeon)"}, {"method": "HSEsol", "program": "our DFT code", "values": {"volume": 13.42, "a": 4.753}, "minus_measured": {"volume": -0.5, "a": -0.058}, "volume_above_measured_percent": -3.6, "vCPU_hours": 0.058, "longest_run": "Our DFT code, r²SCAN relaxation (2 atoms, 7×7×7 k-mesh, 4 steps): 6 s on 4 vCPUs (Intel Xeon)"}, {"method": "PBE0", "program": "our DFT code", "values": {"volume": 13.8, "a": 4.798}, "minus_measured": {"volume": -0.12, "a": -0.013}, "volume_above_measured_percent": -0.8, "vCPU_hours": 0.057, "longest_run": "Our DFT code, r²SCAN relaxation (2 atoms, 7×7×7 k-mesh, 4 steps): 6 s on 4 vCPUs (Intel Xeon)"}, {"method": "r²SCAN0", "program": "our DFT code", "values": {"volume": 13.65, "a": 4.779}, "minus_measured": {"volume": -0.27, "a": -0.032}, "volume_above_measured_percent": -2.0, "vCPU_hours": 0.048, "longest_run": "Our DFT code, r²SCAN relaxation (2 atoms, 7×7×7 k-mesh, 4 steps): 6 s on 4 vCPUs (Intel Xeon)"}, {"method": "r²SCANh", "program": "our DFT code", "values": {"volume": 13.73, "a": 4.789}, "minus_measured": {"volume": -0.19, "a": -0.022}, "volume_above_measured_percent": -1.4, "vCPU_hours": 0.054, "longest_run": "Our DFT code, r²SCAN relaxation (2 atoms, 7×7×7 k-mesh, 4 steps): 6 s on 4 vCPUs (Intel Xeon)"}], "quantum Monte Carlo and coupled clusters": [{"method": "AFQMC", "program": "Our DFT code; VASP 6.6.1", "structure_from": "r²SCAN", "calculation": "AFQMC on the volume", "qualified_as": {"volume": "in a supercell of 8 atoms, carried to the infinite crystal by the RPA"}, "uncertainty_of_the_calculation": {"volume": 0.15}, "notes": ["Our DFT code calculated the energy by auxiliary-field quantum Monte Carlo (AFQMC) at 12.47, 13.78 and 15.23 Å³ per atom, in a supercell of 8 atoms at one k-point, with a basis made from PBEsol's orbitals. VASP carried it to the infinite crystal by the random-phase approximation (RPA) on Hartree–Fock orbitals."], "values": {"volume": 13.9}, "minus_measured": {"volume": -0.02}}]}, "without_a_value": [{"methods": ["r²SCAN-L in VASP"], "why": "Our set-up doesn't run it."}, {"methods": ["OFR2 in VASP"], "why": "Our set-up doesn't run it."}]}